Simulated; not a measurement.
{"formula": "Pd3Sn", "space_group": "Pm-3m", "property": "cell", "units": {"volume": "Å³ per atom", "a": "Å"}, "notes": ["The measured volume is a single paper's, mostly at room temperature, and other papers' can differ from it by 1 or 2%.", "A calculated cell leaves out zero-point and thermal expansion, unless its method names them.", "The starting structure is a measured one from the Crystallography Open Database, with 4 atoms in the primitive cell.", "A method without structure_from relaxed the crystal itself. Its time sums all of its runs on this crystal, with any search of magnetic orders. A method with structure_from starts from that ground state, whose runs its time leaves out, and so does one with relaxed_again_from, which then relaxes the crystal by its own method. Runs on elements and free atoms, which many crystals share, are mostly left out too. Machines differ, so like runs' times can differ severalfold. K-points are counted before symmetry."], "measured": [{"quantity": "volume", "value": 15.61, "conditions": "at an unlisted temperature", "source": "Shelton et al., The Canadian Mineralogist 19, 599, 1981; COD 9004160"}, {"quantity": "a", "value": 3.967, "conditions": "at an unlisted temperature", "source": "Shelton et al., The Canadian Mineralogist 19, 599, 1981; COD 9004160"}], "calculated": {"learned potentials": [{"method": "MACE-MPA-0 (a learned potential that was trained on PBE), at its own relaxed structure and not DFT's", "program": "UPET 0.3.1; MACE 0.3.16; ASE 3.30", "calculation": "a look by learned potentials", "values": {"volume": 16.7}, "minus_measured": {"volume": 1.09}, "vCPU_hours": 0.42, "longest_run": "The learned potentials MACE-MPA-0, PET-MAD, PET-OMat and PET-OMATPES, relaxation in each (34 atoms): 41 s on 4 vCPUs (AMD EPYC)", "time_is_shared_with": ["PET-MAD", "PET-OMATPES", "PET-OMat"]}, {"method": "PET-MAD (a learned potential that was trained on r²SCAN), at its own relaxed structure and not DFT's", "program": "UPET 0.3.1; MACE 0.3.16; ASE 3.30", "calculation": "a look by learned potentials", "values": {"volume": 16.05}, "minus_measured": {"volume": 0.44}, "vCPU_hours": 0.42, "longest_run": "The learned potentials MACE-MPA-0, PET-MAD, PET-OMat and PET-OMATPES, relaxation in each (34 atoms): 41 s on 4 vCPUs (AMD EPYC)", "time_is_shared_with": ["PET-OMATPES", "PET-OMat", "MACE-MPA-0"]}, {"method": "PET-OMat (a learned potential that was trained on PBE), at its own relaxed structure and not DFT's", "program": "UPET 0.3.1; MACE 0.3.16; ASE 3.30", "calculation": "a look by learned potentials", "values": {"volume": 16.48}, "minus_measured": {"volume": 0.87}, "vCPU_hours": 0.42, "longest_run": "The learned potentials MACE-MPA-0, PET-MAD, PET-OMat and PET-OMATPES, relaxation in each (34 atoms): 41 s on 4 vCPUs (AMD EPYC)", "time_is_shared_with": ["PET-MAD", "PET-OMATPES", "MACE-MPA-0"]}, {"method": "PET-OMATPES (a learned potential that was trained on r²SCAN), at its own relaxed structure and not DFT's", "program": "UPET 0.3.1; MACE 0.3.16; ASE 3.30", "calculation": "a look by learned potentials", "values": {"volume": 16.09}, "minus_measured": {"volume": 0.48}, "vCPU_hours": 0.42, "longest_run": "The learned potentials MACE-MPA-0, PET-MAD, PET-OMat and PET-OMATPES, relaxation in each (34 atoms): 41 s on 4 vCPUs (AMD EPYC)", "time_is_shared_with": ["PET-MAD", "PET-OMat", "MACE-MPA-0"]}], "the local density approximation": [{"method": "LDA", "program": "our DFT code", "values": {"volume": 15.27, "a": 3.938}, "minus_measured": {"volume": -0.34, "a": -0.029}, "volume_above_measured_percent": -2.2, "vCPU_hours": 0.057, "longest_run": "Our DFT code, LDA relaxation (4 atoms, 3,456 k-points, 4 steps): 9 s on 4 vCPUs (Intel Xeon)"}], "GGAs": [{"method": "AM05", "program": "VASP 6.6.1", "values": {"volume": 15.62, "a": 3.968}, "minus_measured": {"volume": 0.01, "a": 0.001}, "volume_above_measured_percent": 0.1}, {"method": "BLYP", "program": "our DFT code", "values": {"volume": 17.59, "a": 4.129}, "minus_measured": {"volume": 1.98, "a": 0.162}, "volume_above_measured_percent": 12.7, "vCPU_hours": 0.064, "longest_run": "Our DFT code, BLYP relaxation (4 atoms, 3,456 k-points, 2 steps): 10 s on 4 vCPUs (AMD EPYC)"}, {"method": "PBE", "program": "VASP 6.6.1", "values": {"volume": 16.47, "a": 4.039}, "minus_measured": {"volume": 0.86, "a": 0.072}, "volume_above_measured_percent": 5.5}, {"method": "PBE", "program": "our DFT code", "values": {"volume": 16.47, "a": 4.039}, "minus_measured": {"volume": 0.86, "a": 0.072}, "volume_above_measured_percent": 5.5, "vCPU_hours": 0.061, "longest_run": "Our DFT code, PBE relaxation (4 atoms, 3,456 k-points, 4 steps): 9 s on 4 vCPUs (Intel Xeon)"}, {"method": "PBEsol", "program": "our DFT code", "values": {"volume": 15.69, "a": 3.974}, "minus_measured": {"volume": 0.08, "a": 0.007}, "volume_above_measured_percent": 0.5, "vCPU_hours": 0.061, "longest_run": "Our DFT code, PBEsol relaxation (4 atoms, 3,456 k-points, 4 steps): 11 s on 4 vCPUs (AMD EPYC)"}, {"method": "PBEsol", "program": "VASP 6.6.1", "values": {"volume": 15.69, "a": 3.974}, "minus_measured": {"volume": 0.08, "a": 0.007}, "volume_above_measured_percent": 0.5}, {"method": "revPBE", "program": "our DFT code", "values": {"volume": 16.79, "a": 4.064}, "minus_measured": {"volume": 1.18, "a": 0.097}, "volume_above_measured_percent": 7.5, "vCPU_hours": 0.064, "longest_run": "Our DFT code, revPBE single point with band energies (4 atoms, 686 k-points, bands at 386 k-points): 10 s on 4 vCPUs (Intel Xeon)"}, {"method": "RPBE", "program": "our DFT code", "values": {"volume": 16.91, "a": 4.075}, "minus_measured": {"volume": 1.3, "a": 0.108}, "volume_above_measured_percent": 8.4, "vCPU_hours": 0.062, "longest_run": "Our DFT code, RPBE relaxation (4 atoms, 3,456 k-points, 3 steps): 10 s on 4 vCPUs (Intel Xeon)"}], "GGAs with dispersion forces": [{"method": "BEEF-vdW", "program": "VASP 6.6.1", "values": {"volume": 16.89, "a": 4.073}, "minus_measured": {"volume": 1.28, "a": 0.106}, "volume_above_measured_percent": 8.2}, {"method": "optB86b-vdW", "program": "VASP 6.6.1", "values": {"volume": 16.06, "a": 4.005}, "minus_measured": {"volume": 0.45, "a": 0.038}, "volume_above_measured_percent": 2.9}, {"method": "optB88-vdW", "program": "VASP 6.6.1", "values": {"volume": 16.46, "a": 4.038}, "minus_measured": {"volume": 0.85, "a": 0.071}, "volume_above_measured_percent": 5.5}, {"method": "PBE+D3", "program": "our DFT code", "values": {"volume": 15.83, "a": 3.985}, "minus_measured": {"volume": 0.22, "a": 0.018}, "volume_above_measured_percent": 1.4, "vCPU_hours": 0.062, "longest_run": "Our DFT code, PBE+D3 single point with band energies (4 atoms, 686 k-points, bands at 386 k-points): 11 s on 4 vCPUs (AMD EPYC)"}, {"method": "rev-vdW-DF2", "program": "VASP 6.6.1", "values": {"volume": 16.12, "a": 4.01}, "minus_measured": {"volume": 0.51, "a": 0.043}, "volume_above_measured_percent": 3.3}, {"method": "revPBE+D3", "program": "our DFT code", "values": {"volume": 15.53, "a": 3.961}, "minus_measured": {"volume": -0.08, "a": -0.006}, "volume_above_measured_percent": -0.5, "vCPU_hours": 0.068, "longest_run": "Our DFT code, revPBE+D3 relaxation (4 atoms, 3,456 k-points, 4 steps): 11 s on 4 vCPUs (Intel Xeon)"}, {"method": "rVV10", "program": "VASP 6.6.1", "values": {"volume": 16.91, "a": 4.075}, "minus_measured": {"volume": 1.3, "a": 0.108}, "volume_above_measured_percent": 8.4}, {"method": "vdW-DF-cx", "program": "VASP 6.6.1", "values": {"volume": 15.79, "a": 3.982}, "minus_measured": {"volume": 0.18, "a": 0.015}, "volume_above_measured_percent": 1.2}, {"method": "vdW-DF2", "program": "VASP 6.6.1", "values": {"volume": 18.36, "a": 4.188}, "minus_measured": {"volume": 2.75, "a": 0.221}, "volume_above_measured_percent": 17.6}, {"method": "vdW-DF3-opt2", "program": "VASP 6.6.1", "values": {"volume": 16.06, "a": 4.005}, "minus_measured": {"volume": 0.45, "a": 0.038}, "volume_above_measured_percent": 2.9}], "meta-GGAs": [{"method": "LAK", "program": "VASP 6.6.1", "values": {"volume": 17.29, "a": 4.104}, "minus_measured": {"volume": 1.68, "a": 0.137}, "volume_above_measured_percent": 10.8}, {"method": "MS2", "program": "VASP 6.6.1", "values": {"volume": 15.86, "a": 3.989}, "minus_measured": {"volume": 0.25, "a": 0.022}, "volume_above_measured_percent": 1.6}, {"method": "OFR2", "program": "VASP 6.6.1", "values": {"volume": 15.75, "a": 3.979}, "minus_measured": {"volume": 0.14, "a": 0.012}, "volume_above_measured_percent": 0.9}, {"method": "r²SCAN", "program": "our DFT code", "values": {"volume": 16.02, "a": 4.002}, "minus_measured": {"volume": 0.41, "a": 0.035}, "volume_above_measured_percent": 2.6, "vCPU_hours": 0.086, "longest_run": "Our DFT code, r²SCAN single point with band energies (4 atoms, 686 k-points, bands at 386 k-points): 10 s on 4 vCPUs (AMD EPYC)"}, {"method": "r²SCAN", "program": "VASP 6.6.1", "values": {"volume": 16.05, "a": 4.004}, "minus_measured": {"volume": 0.44, "a": 0.037}, "volume_above_measured_percent": 2.9}, {"method": "r²SCAN", "program": "ABINIT 10.8.3", "values": {"volume": 16.14, "a": 4.011}, "minus_measured": {"volume": 0.53, "a": 0.044}, "volume_above_measured_percent": 3.4}, {"method": "r²SCAN+D3", "program": "our DFT code", "values": {"volume": 15.74, "a": 3.978}, "minus_measured": {"volume": 0.13, "a": 0.011}, "volume_above_measured_percent": 0.8, "vCPU_hours": 0.076, "longest_run": "Our DFT code, r²SCAN+D3 single point with band energies (4 atoms, 686 k-points, bands at 386 k-points): 13 s on 4 vCPUs (Intel Xeon)"}, {"method": "r²SCAN+D4", "program": "our DFT code", "values": {"volume": 15.87, "a": 3.989}, "minus_measured": {"volume": 0.26, "a": 0.022}, "volume_above_measured_percent": 1.7, "vCPU_hours": 0.067, "longest_run": "Our DFT code, r²SCAN+D4 single point with band energies (4 atoms, 686 k-points, bands at 386 k-points): 14 s on 4 vCPUs (AMD EPYC)"}, {"method": "r²SCAN+rVV10", "program": "our DFT code", "values": {"volume": 15.8, "a": 3.984}, "minus_measured": {"volume": 0.19, "a": 0.017}, "volume_above_measured_percent": 1.3, "vCPU_hours": 0.089, "longest_run": "Our DFT code, r²SCAN+rVV10 single point with band energies (4 atoms, 686 k-points, bands at 386 k-points): 13 s on 4 vCPUs (Intel Xeon)"}, {"method": "SCAN", "program": "VASP 6.6.1", "values": {"volume": 15.85, "a": 3.987}, "minus_measured": {"volume": 0.24, "a": 0.02}, "volume_above_measured_percent": 1.6}], "hybrid functionals": [{"method": "B3LYP", "program": "our DFT code", "values": {"volume": 16.94, "a": 4.077}, "minus_measured": {"volume": 1.33, "a": 0.11}, "volume_above_measured_percent": 8.5, "vCPU_hours": 1.9, "longest_run": "Our DFT code, B3LYP relaxation (4 atoms, 500 k-points, 5 steps): 2.8 min on 16 vCPUs (Intel Xeon)"}, {"method": "HSE06", "program": "our DFT code", "values": {"volume": 15.96, "a": 3.997}, "minus_measured": {"volume": 0.35, "a": 0.03}, "volume_above_measured_percent": 2.3, "vCPU_hours": 1.2, "longest_run": "Our DFT code, HSE06 relaxation (4 atoms, 500 k-points, 4 steps): 87 s on 16 vCPUs (AMD EPYC)"}, {"method": "HSE06", "program": "VASP 6.6.1", "values": {"volume": 15.99, "a": 3.999}, "minus_measured": {"volume": 0.38, "a": 0.032}, "volume_above_measured_percent": 2.4}, {"method": "HSE06+D3", "program": "our DFT code", "values": {"volume": 15.17, "a": 3.93}, "minus_measured": {"volume": -0.44, "a": -0.037}, "volume_above_measured_percent": -2.8, "vCPU_hours": 1.1, "longest_run": "Our DFT code, HSE06+D3 relaxation (4 atoms, 500 k-points, 5 steps): 1.7 min on 16 vCPUs (Intel Xeon)"}, {"method": "HSEsol", "program": "our DFT code", "values": {"volume": 15.47, "a": 3.955}, "minus_measured": {"volume": -0.14, "a": -0.012}, "volume_above_measured_percent": -0.9, "vCPU_hours": 1.5, "longest_run": "Our DFT code, HSEsol relaxation (4 atoms, 500 k-points, 5 steps): 3.6 min on 16 vCPUs (AMD EPYC)"}, {"method": "PBE0", "program": "our DFT code", "values": {"volume": 15.96, "a": 3.997}, "minus_measured": {"volume": 0.35, "a": 0.03}, "volume_above_measured_percent": 2.3, "vCPU_hours": 1.4, "longest_run": "Our DFT code, PBE0 single point (4 atoms, 500 k-points, spin-polarised): 1.9 min on 16 vCPUs (Intel Xeon)"}, {"method": "r²SCAN0", "program": "our DFT code", "values": {"volume": 15.73, "a": 3.978}, "minus_measured": {"volume": 0.12, "a": 0.011}, "volume_above_measured_percent": 0.8, "vCPU_hours": 1.4, "longest_run": "Our DFT code, r²SCAN0 relaxation (4 atoms, 500 k-points, 5 steps): 2.9 min on 16 vCPUs (Intel Xeon)"}, {"method": "r²SCANh", "program": "our DFT code", "values": {"volume": 15.9, "a": 3.991}, "minus_measured": {"volume": 0.29, "a": 0.024}, "volume_above_measured_percent": 1.9, "vCPU_hours": 1.1, "longest_run": "Our DFT code, r²SCANh relaxation (4 atoms, 500 k-points, 4 steps): 76 s on 16 vCPUs (Intel Xeon)"}]}, "without_a_value": [{"methods": ["revTPSS in VASP"], "why": "Our set-up doesn't run it."}, {"methods": ["r²SCAN-L in VASP"], "why": "Our set-up doesn't run it."}]}